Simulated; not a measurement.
{"formula": "LaAuSb2", "space_group": "P4/nmm", "property": "cell", "units": {"volume": "Å³ per atom", "a": "Å", "c": "Å"}, "notes": ["The measured volume is a single paper's, mostly at room temperature, and other papers' can differ from it by 1 or 2%.", "A calculated cell leaves out zero-point and thermal expansion, unless its method names them.", "The starting structure is a measured one from the Crystallography Open Database, with 8 atoms in the primitive cell.", "A method without structure_from relaxed the crystal itself. Its time sums all of its runs on this crystal, with any search of magnetic orders. A method with structure_from starts from that ground state, whose runs its time leaves out, and so does one with relaxed_again_from, which then relaxes the crystal by its own method. Runs on elements and free atoms, which many crystals share, are mostly left out too. Machines differ, so like runs' times can differ severalfold. K-points are counted before symmetry."], "measured": [{"quantity": "volume", "value": 25.66, "conditions": "at an unlisted temperature", "source": "Journal of Alloys and Compounds 245, 5, 1996; COD 1510213"}, {"quantity": "a", "value": 4.436, "conditions": "at an unlisted temperature", "source": "Journal of Alloys and Compounds 245, 5, 1996; COD 1510213"}, {"quantity": "c", "value": 10.432, "conditions": "at an unlisted temperature", "source": "Journal of Alloys and Compounds 245, 5, 1996; COD 1510213"}], "calculated": {"the local density approximation": [{"method": "LDA", "program": "our DFT code", "values": {"volume": 24.71, "a": 4.395, "c": 10.234}, "minus_measured": {"volume": -0.95, "a": -0.041, "c": -0.198}, "volume_above_measured_percent": -3.7, "vCPU_hours": 0.11, "longest_run": "Our DFT code, LDA relaxation (8 atoms, 196 k-points, 5 steps): 26 s on 4 vCPUs (Intel Xeon)"}], "GGAs": [{"method": "AM05", "program": "VASP 6.6.1", "values": {"volume": 25.27, "a": 4.421, "c": 10.344}, "minus_measured": {"volume": -0.39, "a": -0.015, "c": -0.088}, "volume_above_measured_percent": -1.5}, {"method": "BLYP", "program": "our DFT code", "values": {"volume": 28.69, "a": 4.578, "c": 10.951}, "minus_measured": {"volume": 3.03, "a": 0.142, "c": 0.519}, "volume_above_measured_percent": 11.8, "vCPU_hours": 0.084, "longest_run": "Our DFT code, BLYP relaxation (8 atoms, 192 k-points, 6 steps): 31 s on 4 vCPUs (Intel Xeon)"}, {"method": "PBE", "program": "our DFT code", "values": {"volume": 26.59, "a": 4.495, "c": 10.531}, "minus_measured": {"volume": 0.93, "a": 0.059, "c": 0.099}, "volume_above_measured_percent": 3.6, "vCPU_hours": 0.13, "longest_run": "Our DFT code, PBE single point (8 atoms, 432 k-points): 16 s on 4 vCPUs (Intel Xeon)"}, {"method": "PBEsol", "program": "our DFT code", "values": {"volume": 25.29, "a": 4.428, "c": 10.319}, "minus_measured": {"volume": -0.37, "a": -0.008, "c": -0.113}, "volume_above_measured_percent": -1.4, "vCPU_hours": 0.11, "longest_run": "Our DFT code, PBEsol relaxation (8 atoms, 192 k-points, 5 steps): 20 s on 4 vCPUs (Intel Xeon)"}, {"method": "revPBE", "program": "our DFT code", "values": {"volume": 27.14, "a": 4.507, "c": 10.69}, "minus_measured": {"volume": 1.48, "a": 0.071, "c": 0.258}, "volume_above_measured_percent": 5.8, "vCPU_hours": 0.076, "longest_run": "Our DFT code, revPBE relaxation (8 atoms, 192 k-points, 5 steps): 20 s on 4 vCPUs (Intel Xeon)"}, {"method": "RPBE", "program": "our DFT code", "values": {"volume": 27.36, "a": 4.518, "c": 10.724}, "minus_measured": {"volume": 1.7, "a": 0.082, "c": 0.292}, "volume_above_measured_percent": 6.6, "vCPU_hours": 0.11, "longest_run": "Our DFT code, RPBE relaxation (8 atoms, 192 k-points, 6 steps): 30 s on 4 vCPUs (Intel Xeon)"}, {"method": "PBEsol, at 300 K with vibrations, on the crystal relaxed again in that", "program": "Our DFT code; the learned potential PET-MAD; the learned potential PET-OMat", "relaxed_again_from": "r²SCAN+rVV10", "calculation": "quasi-harmonic phonons", "notes": ["Learned potentials only chose its wavevectors and screened its stability."], "values": {"volume": 25.66}, "details": {"volume": "and 25.29 without them"}, "minus_measured": {"volume": 0.0}, "vCPU_hours": 2.0, "longest_run": "Our DFT code, PBEsol single point (32 atoms, 48 k-points): 60 s on 16 vCPUs (AMD EPYC)"}], "GGAs with dispersion forces": [{"method": "BEEF-vdW", "program": "VASP 6.6.1", "values": {"volume": 27.15, "a": 4.524, "c": 10.613}, "minus_measured": {"volume": 1.49, "a": 0.088, "c": 0.181}, "volume_above_measured_percent": 5.8}, {"method": "optB86b-vdW", "program": "VASP 6.6.1", "values": {"volume": 25.94, "a": 4.465, "c": 10.409}, "minus_measured": {"volume": 0.28, "a": 0.029, "c": -0.023}, "volume_above_measured_percent": 1.1}, {"method": "optB88-vdW", "program": "VASP 6.6.1", "values": {"volume": 26.59, "a": 4.497, "c": 10.52}, "minus_measured": {"volume": 0.93, "a": 0.061, "c": 0.088}, "volume_above_measured_percent": 3.6}, {"method": "PBE+D3", "program": "our DFT code", "values": {"volume": 25.35, "a": 4.436, "c": 10.306}, "minus_measured": {"volume": -0.31, "a": 0.0, "c": -0.126}, "volume_above_measured_percent": -1.2, "vCPU_hours": 0.14, "longest_run": "Our DFT code, PBE+D3 relaxation (8 atoms, 432 k-points, 4 steps): 26 s on 4 vCPUs (Intel Xeon)"}, {"method": "rev-vdW-DF2", "program": "VASP 6.6.1", "values": {"volume": 26.05, "a": 4.473, "c": 10.417}, "minus_measured": {"volume": 0.39, "a": 0.037, "c": -0.015}, "volume_above_measured_percent": 1.5}, {"method": "revPBE+D3", "program": "our DFT code", "values": {"volume": 24.81, "a": 4.408, "c": 10.215}, "minus_measured": {"volume": -0.85, "a": -0.028, "c": -0.217}, "volume_above_measured_percent": -3.3, "vCPU_hours": 0.15, "longest_run": "Our DFT code, revPBE+D3 relaxation (8 atoms, 432 k-points, 4 steps): 36 s on 4 vCPUs (Intel Xeon)"}, {"method": "rVV10", "program": "VASP 6.6.1", "values": {"volume": 27.35, "a": 4.547, "c": 10.583}, "minus_measured": {"volume": 1.69, "a": 0.111, "c": 0.151}, "volume_above_measured_percent": 6.6}, {"method": "vdW-DF-cx", "program": "VASP 6.6.1", "values": {"volume": 25.46, "a": 4.441, "c": 10.329}, "minus_measured": {"volume": -0.2, "a": 0.005, "c": -0.103}, "volume_above_measured_percent": -0.8}, {"method": "vdW-DF2", "program": "VASP 6.6.1", "values": {"volume": 29.69, "a": 4.701, "c": 10.745}, "minus_measured": {"volume": 4.03, "a": 0.265, "c": 0.313}, "volume_above_measured_percent": 15.7}, {"method": "vdW-DF3-opt2", "program": "VASP 6.6.1", "values": {"volume": 25.95, "a": 4.467, "c": 10.403}, "minus_measured": {"volume": 0.29, "a": 0.031, "c": -0.029}, "volume_above_measured_percent": 1.1}], "meta-GGAs": [{"method": "LAK", "program": "VASP 6.6.1", "values": {"volume": 28.05, "a": 4.538, "c": 10.897}, "minus_measured": {"volume": 2.39, "a": 0.102, "c": 0.465}, "volume_above_measured_percent": 9.3}, {"method": "MS2", "program": "VASP 6.6.1", "values": {"volume": 25.55, "a": 4.429, "c": 10.422}, "minus_measured": {"volume": -0.11, "a": -0.007, "c": -0.01}, "volume_above_measured_percent": -0.4}, {"method": "r²SCAN", "program": "our DFT code", "values": {"volume": 26.51, "a": 4.454, "c": 10.689}, "minus_measured": {"volume": 0.85, "a": 0.018, "c": 0.257}, "volume_above_measured_percent": 3.3, "vCPU_hours": 0.19, "longest_run": "Our DFT code, r²SCAN single point with density of states (8 atoms, 147 k-points, 1,176-point k-mesh for the density of states): 28 s on 4 vCPUs (Intel Xeon)"}, {"method": "r²SCAN", "program": "VASP 6.6.1", "values": {"volume": 26.51, "a": 4.451, "c": 10.702}, "minus_measured": {"volume": 0.85, "a": 0.015, "c": 0.27}, "volume_above_measured_percent": 3.3}, {"method": "r²SCAN+D3", "program": "our DFT code", "values": {"volume": 25.95, "a": 4.428, "c": 10.586}, "minus_measured": {"volume": 0.29, "a": -0.008, "c": 0.154}, "volume_above_measured_percent": 1.1, "vCPU_hours": 0.15, "longest_run": "Our DFT code, r²SCAN+D3 relaxation (8 atoms, 192 k-points, 5 steps): 25 s on 4 vCPUs (Intel Xeon)"}, {"method": "r²SCAN+D4", "program": "our DFT code", "values": {"volume": 26.16, "a": 4.438, "c": 10.624}, "minus_measured": {"volume": 0.5, "a": 0.002, "c": 0.192}, "volume_above_measured_percent": 2.0, "vCPU_hours": 0.14, "longest_run": "Our DFT code, r²SCAN+D4 relaxation (8 atoms, 192 k-points, 6 steps): 28 s on 4 vCPUs (Intel Xeon)"}, {"method": "r²SCAN+rVV10", "program": "our DFT code", "values": {"volume": 26.06, "a": 4.436, "c": 10.594}, "minus_measured": {"volume": 0.4, "a": 0.0, "c": 0.162}, "volume_above_measured_percent": 1.6, "vCPU_hours": 0.24, "longest_run": "Our DFT code, r²SCAN+rVV10 single point (8 atoms, 432 k-points): 13 s on 4 vCPUs (AMD EPYC)"}, {"method": "SCAN", "program": "VASP 6.6.1", "values": {"volume": 25.95, "a": 4.455, "c": 10.463}, "minus_measured": {"volume": 0.29, "a": 0.019, "c": 0.031}, "volume_above_measured_percent": 1.1}, {"method": "r²SCAN+rVV10, at 300 K with vibrations", "program": "Our DFT code; the learned potential PET-MAD; the learned potential PET-OMat", "structure_from": "r²SCAN+rVV10", "calculation": "quasi-harmonic phonons", "notes": ["Learned potentials only chose its wavevectors and screened its stability."], "values": {"volume": 26.46}, "details": {"volume": "and 26.06 without them"}, "minus_measured": {"volume": 0.8}, "vCPU_hours": 5.7, "longest_run": "Our DFT code, r²SCAN+rVV10 single point (32 atoms, 48 k-points): 6.1 min on 16 vCPUs (Intel Xeon)"}], "hybrid functionals": [{"method": "B3LYP", "program": "our DFT code", "values": {"volume": 27.81, "a": 4.498, "c": 10.997}, "minus_measured": {"volume": 2.15, "a": 0.062, "c": 0.565}, "volume_above_measured_percent": 8.4, "vCPU_hours": 0.74, "longest_run": "Our DFT code, B3LYP relaxation (8 atoms, 64 k-points, 5 steps): 2.2 min on 16 vCPUs (AMD EPYC)"}, {"method": "HSE06", "program": "our DFT code", "values": {"volume": 26.12, "a": 4.42, "c": 10.696}, "minus_measured": {"volume": 0.46, "a": -0.016, "c": 0.264}, "volume_above_measured_percent": 1.8, "vCPU_hours": 1.4, "longest_run": "Our DFT code, HSE06 relaxation (8 atoms, 64 k-points, 6 steps): 4.3 min on 16 vCPUs (AMD EPYC)"}, {"method": "HSE06+D3", "program": "our DFT code", "values": {"volume": 24.48, "a": 4.342, "c": 10.388}, "minus_measured": {"volume": -1.18, "a": -0.094, "c": -0.044}, "volume_above_measured_percent": -4.6, "vCPU_hours": 1.0, "longest_run": "Our DFT code, HSE06+D3 relaxation (8 atoms, 64 k-points, 5 steps): 3.2 min on 16 vCPUs (Intel Xeon)"}, {"method": "HSEsol", "program": "our DFT code", "values": {"volume": 25.34, "a": 4.383, "c": 10.553}, "minus_measured": {"volume": -0.32, "a": -0.053, "c": 0.121}, "volume_above_measured_percent": -1.2, "vCPU_hours": 0.72, "longest_run": "Our DFT code, HSEsol relaxation (8 atoms, 64 k-points, 5 steps): 2.1 min on 16 vCPUs (AMD EPYC)"}, {"method": "PBE0", "program": "our DFT code", "values": {"volume": 26.12, "a": 4.417, "c": 10.71}, "minus_measured": {"volume": 0.46, "a": -0.019, "c": 0.278}, "volume_above_measured_percent": 1.8, "vCPU_hours": 0.77, "longest_run": "Our DFT code, PBE0 relaxation (8 atoms, 64 k-points, 5 steps): 2.3 min on 16 vCPUs (AMD EPYC)"}, {"method": "r²SCAN0", "program": "our DFT code", "values": {"volume": 26.17, "a": 4.409, "c": 10.773}, "minus_measured": {"volume": 0.51, "a": -0.027, "c": 0.341}, "volume_above_measured_percent": 2.0, "vCPU_hours": 0.73, "longest_run": "Our DFT code, r²SCAN0 relaxation (8 atoms, 64 k-points, 5 steps): 2.1 min on 16 vCPUs (AMD EPYC)"}, {"method": "r²SCANh", "program": "our DFT code", "values": {"volume": 26.35, "a": 4.429, "c": 10.747}, "minus_measured": {"volume": 0.69, "a": -0.007, "c": 0.315}, "volume_above_measured_percent": 2.7, "vCPU_hours": 0.6, "longest_run": "Our DFT code, r²SCANh relaxation (8 atoms, 64 k-points, 4 steps): 99 s on 16 vCPUs (AMD EPYC)"}]}, "without_a_value": [{"methods": ["OFR2 in VASP"], "why": "Our set-up doesn't run it."}, {"methods": ["AFQMC on the volume"], "why": "Our set-up doesn't run it: AFQMC isn't set up for La, for want of an atomic dataset with which its Hartree–Fock and RPA parts are known to be sound."}]}